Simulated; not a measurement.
{"formula": "K3Ta2AsS11", "space_group": "Cc", "property": "cell", "units": {"volume": "Å³ per atom", "a": "Å", "b": "Å", "c": "Å", "β": "degrees"}, "notes": ["The measured volume is a single paper's, mostly at room temperature, and other papers' can differ from it by 1 or 2%.", "A calculated cell leaves out zero-point and thermal expansion, unless its method names them.", "The starting structure is a measured one from the Crystallography Open Database, with 34 atoms in the primitive cell.", "The measured cell has been carried to the calculated one's setting, which needn't be its paper's.", "A method without structure_from relaxed the crystal itself. Its time sums all of its runs on this crystal, with any search of magnetic orders. A method with structure_from starts from that ground state, whose runs its time leaves out, and so does one with relaxed_again_from, which then relaxes the crystal by its own method. Runs on elements and free atoms, which many crystals share, are mostly left out too. Machines differ, so like runs' times can differ severalfold. K-points are counted before symmetry."], "caution": "Some of these results are doubtful; see the notes after them.", "measured": [{"quantity": "volume", "value": 24.22, "conditions": "at 100 K", "source": "Bera et al., Journal of the American Chemical Society, 2008; COD 4101693"}, {"quantity": "a", "value": 14.257, "conditions": "at 100 K", "source": "Bera et al., Journal of the American Chemical Society, 2008; COD 4101693"}, {"quantity": "b", "value": 12.415, "conditions": "at 100 K", "source": "Bera et al., Journal of the American Chemical Society, 2008; COD 4101693"}, {"quantity": "c", "value": 9.451, "conditions": "at 100 K", "source": "Bera et al., Journal of the American Chemical Society, 2008; COD 4101693"}, {"quantity": "β", "value": 100.12, "conditions": "at 100 K", "source": "Bera et al., Journal of the American Chemical Society, 2008; COD 4101693"}], "calculated": {"the local density approximation": [{"method": "LDA", "program": "our DFT code", "values": {"volume": 22.51, "a": 14.038, "b": 12.071, "c": 9.178, "β": 100.24}, "minus_measured": {"volume": -1.71, "a": -0.219, "b": -0.344, "c": -0.273, "β": 0.12}, "volume_above_measured_percent": -7.1, "vCPU_hours": 1.1, "longest_run": "Our DFT code, LDA single point with band energies (34 atoms, 18 k-points, bands at 69 k-points): 97 s on 16 vCPUs (Intel Xeon)"}], "GGAs": [{"method": "AM05", "program": "VASP 6.6.1", "values": {"volume": 25.89, "a": 14.416, "b": 12.906, "c": 9.566, "β": 98.43}, "minus_measured": {"volume": 1.67, "a": 0.159, "b": 0.491, "c": 0.115, "β": -1.69}, "volume_above_measured_percent": 6.9}, {"method": "BLYP", "program": "our DFT code", "caution": "Some of these results are doubtful; see the notes after them.", "values": {"volume": 29.48, "a": 15.066, "b": 13.433, "c": 10.017, "β": 98.58}, "minus_measured": {"volume": 5.26, "a": 0.809, "b": 1.018, "c": 0.566, "β": -1.54}, "volume_above_measured_percent": 21.7, "vCPU_hours": 1.0, "longest_run": "Our DFT code, BLYP single point with band energies (34 atoms, 12 k-points, bands at 49 k-points): 70 s on 16 vCPUs (Intel Xeon)"}, {"method": "PBE", "program": "VASP 6.6.1", "values": {"volume": 26.78, "a": 14.61, "b": 12.985, "c": 9.714, "β": 98.85}, "minus_measured": {"volume": 2.56, "a": 0.353, "b": 0.57, "c": 0.263, "β": -1.27}, "volume_above_measured_percent": 10.6}, {"method": "PBE", "program": "our DFT code", "values": {"volume": 26.84, "a": 14.61, "b": 13.006, "c": 9.72, "β": 98.91}, "minus_measured": {"volume": 2.62, "a": 0.353, "b": 0.591, "c": 0.269, "β": -1.21}, "volume_above_measured_percent": 10.8, "vCPU_hours": 1.1, "longest_run": "Our DFT code, PBE single point with band energies (34 atoms, 12 k-points, bands at 54 k-points): 74 s on 16 vCPUs (Intel Xeon)"}, {"method": "PBEsol", "program": "our DFT code", "values": {"volume": 24.26, "a": 14.277, "b": 12.515, "c": 9.361, "β": 99.46}, "minus_measured": {"volume": 0.04, "a": 0.02, "b": 0.1, "c": -0.09, "β": -0.66}, "volume_above_measured_percent": 0.2, "vCPU_hours": 1.2, "longest_run": "Our DFT code, PBEsol relaxation (34 atoms, 12 k-points, 10 steps): 84 s on 16 vCPUs (Intel Xeon)"}, {"method": "PBEsol", "program": "VASP 6.6.1", "values": {"volume": 24.26, "a": 14.269, "b": 12.525, "c": 9.357, "β": 99.41}, "minus_measured": {"volume": 0.04, "a": 0.012, "b": 0.11, "c": -0.094, "β": -0.71}, "volume_above_measured_percent": 0.2}, {"method": "revPBE", "program": "our DFT code", "caution": "Some of these results are doubtful; see the notes after them.", "values": {"volume": 31.37}, "minus_measured": {"volume": 7.15}, "volume_above_measured_percent": 29.5, "vCPU_hours": 1.0, "longest_run": "Our DFT code, revPBE single point with band energies (34 atoms, 12 k-points, bands at 49 k-points): 56 s on 16 vCPUs (Intel Xeon)"}, {"method": "RPBE", "program": "our DFT code", "caution": "Some of these results are doubtful; see the notes after them.", "values": {"volume": 31.66}, "minus_measured": {"volume": 7.44}, "volume_above_measured_percent": 30.7, "vCPU_hours": 1.4, "longest_run": "Our DFT code, RPBE relaxation (34 atoms, 12 k-points, 16 steps): 2.4 min on 16 vCPUs (Intel Xeon)"}], "GGAs with dispersion forces": [{"method": "BEEF-vdW", "program": "VASP 6.6.1", "values": {"volume": 26.9, "a": 14.631, "b": 12.931, "c": 9.794, "β": 99.24}, "minus_measured": {"volume": 2.68, "a": 0.374, "b": 0.516, "c": 0.343, "β": -0.88}, "volume_above_measured_percent": 11.1}, {"method": "optB86b-vdW", "program": "VASP 6.6.1", "values": {"volume": 24.25, "a": 14.31, "b": 12.387, "c": 9.451, "β": 100.13}, "minus_measured": {"volume": 0.03, "a": 0.053, "b": -0.028, "c": 0.0, "β": 0.01}, "volume_above_measured_percent": 0.1}, {"method": "optB88-vdW", "program": "VASP 6.6.1", "values": {"volume": 24.66, "a": 14.397, "b": 12.441, "c": 9.519, "β": 100.34}, "minus_measured": {"volume": 0.44, "a": 0.14, "b": 0.026, "c": 0.068, "β": 0.22}, "volume_above_measured_percent": 1.8}, {"method": "PBE+D3", "program": "our DFT code", "values": {"volume": 23.92, "a": 14.287, "b": 12.328, "c": 9.377, "β": 100.03}, "minus_measured": {"volume": -0.3, "a": 0.03, "b": -0.087, "c": -0.074, "β": -0.09}, "volume_above_measured_percent": -1.2, "vCPU_hours": 0.93, "longest_run": "Our DFT code, PBE+D3 single point with band energies (34 atoms, 12 k-points, bands at 58 k-points): 63 s on 16 vCPUs (Intel Xeon)"}, {"method": "rev-vdW-DF2", "program": "VASP 6.6.1", "values": {"volume": 24.35, "a": 14.322, "b": 12.41, "c": 9.463, "β": 100.14}, "minus_measured": {"volume": 0.13, "a": 0.065, "b": -0.005, "c": 0.012, "β": 0.02}, "volume_above_measured_percent": 0.5}, {"method": "revPBE+D3", "program": "our DFT code", "values": {"volume": 23.4, "a": 14.211, "b": 12.184, "c": 9.335, "β": 100.11}, "minus_measured": {"volume": -0.82, "a": -0.046, "b": -0.231, "c": -0.116, "β": -0.01}, "volume_above_measured_percent": -3.4, "vCPU_hours": 0.94, "longest_run": "Our DFT code, revPBE+D3 single point with band energies (34 atoms, 12 k-points, bands at 60 k-points): 64 s on 16 vCPUs (Intel Xeon)"}, {"method": "rVV10", "program": "VASP 6.6.1", "values": {"volume": 24.74, "a": 14.481, "b": 12.433, "c": 9.507, "β": 100.62}, "minus_measured": {"volume": 0.52, "a": 0.224, "b": 0.018, "c": 0.056, "β": 0.5}, "volume_above_measured_percent": 2.2}, {"method": "vdW-DF-cx", "program": "VASP 6.6.1", "values": {"volume": 24.15, "a": 14.274, "b": 12.407, "c": 9.409, "β": 99.78}, "minus_measured": {"volume": -0.07, "a": 0.017, "b": -0.008, "c": -0.042, "β": -0.34}, "volume_above_measured_percent": -0.3}, {"method": "vdW-DF2", "program": "VASP 6.6.1", "values": {"volume": 27.0, "a": 14.814, "b": 12.816, "c": 9.841, "β": 100.67}, "minus_measured": {"volume": 2.78, "a": 0.557, "b": 0.401, "c": 0.39, "β": 0.55}, "volume_above_measured_percent": 11.5}, {"method": "vdW-DF3-opt2", "program": "VASP 6.6.1", "values": {"volume": 24.01, "a": 14.275, "b": 12.328, "c": 9.427, "β": 100.26}, "minus_measured": {"volume": -0.21, "a": 0.018, "b": -0.087, "c": -0.024, "β": 0.14}, "volume_above_measured_percent": -0.9}], "meta-GGAs": [{"method": "LAK", "program": "VASP 6.6.1", "values": {"volume": 25.7, "a": 14.474, "b": 12.654, "c": 9.704, "β": 100.46}, "minus_measured": {"volume": 1.48, "a": 0.217, "b": 0.239, "c": 0.253, "β": 0.34}, "volume_above_measured_percent": 6.1}, {"method": "MS2", "program": "VASP 6.6.1", "values": {"volume": 25.57, "a": 14.371, "b": 12.756, "c": 9.611, "β": 99.38}, "minus_measured": {"volume": 1.35, "a": 0.114, "b": 0.341, "c": 0.16, "β": -0.74}, "volume_above_measured_percent": 5.6}, {"method": "revTPSS", "program": "VASP 6.6.1", "values": {"volume": 25.69, "a": 14.429, "b": 12.805, "c": 9.57, "β": 98.94}, "minus_measured": {"volume": 1.47, "a": 0.172, "b": 0.39, "c": 0.119, "β": -1.18}, "volume_above_measured_percent": 6.1}, {"method": "r²SCAN", "program": "our DFT code", "values": {"volume": 25.49, "a": 14.444, "b": 12.679, "c": 9.607, "β": 99.81}, "minus_measured": {"volume": 1.27, "a": 0.187, "b": 0.264, "c": 0.156, "β": -0.31}, "volume_above_measured_percent": 5.3, "vCPU_hours": 1.2, "longest_run": "Our DFT code, r²SCAN single point with band energies (34 atoms, 12 k-points, bands at 59 k-points): 81 s on 16 vCPUs (Intel Xeon)"}, {"method": "r²SCAN", "program": "VASP 6.6.1", "values": {"volume": 25.48, "a": 14.435, "b": 12.677, "c": 9.607, "β": 99.78}, "minus_measured": {"volume": 1.26, "a": 0.178, "b": 0.262, "c": 0.156, "β": -0.34}, "volume_above_measured_percent": 5.2}, {"method": "r²SCAN", "program": "ABINIT 10.8.3", "values": {"volume": 25.56, "a": 14.447, "b": 12.693, "c": 9.616, "β": 99.75}, "minus_measured": {"volume": 1.34, "a": 0.19, "b": 0.278, "c": 0.165, "β": -0.37}, "volume_above_measured_percent": 5.5}, {"method": "r²SCAN+D3", "program": "our DFT code", "values": {"volume": 24.31, "a": 14.305, "b": 12.388, "c": 9.482, "β": 100.37}, "minus_measured": {"volume": 0.09, "a": 0.048, "b": -0.027, "c": 0.031, "β": 0.25}, "volume_above_measured_percent": 0.4, "vCPU_hours": 1.2, "longest_run": "Our DFT code, r²SCAN+D3 single point with band energies (34 atoms, 12 k-points, bands at 59 k-points): 80 s on 16 vCPUs (Intel Xeon)"}, {"method": "r²SCAN+D4", "program": "our DFT code", "values": {"volume": 24.76, "a": 14.357, "b": 12.5, "c": 9.53, "β": 100.14}, "minus_measured": {"volume": 0.54, "a": 0.1, "b": 0.085, "c": 0.079, "β": 0.02}, "volume_above_measured_percent": 2.2, "vCPU_hours": 1.0, "longest_run": "Our DFT code, r²SCAN+D4 single point with band energies (34 atoms, 12 k-points, bands at 59 k-points): 61 s on 16 vCPUs (AMD EPYC)"}, {"method": "r²SCAN+rVV10", "program": "our DFT code", "values": {"volume": 24.36, "a": 14.313, "b": 12.402, "c": 9.487, "β": 100.33}, "minus_measured": {"volume": 0.14, "a": 0.056, "b": -0.013, "c": 0.036, "β": 0.21}, "volume_above_measured_percent": 0.6, "vCPU_hours": 1.3, "longest_run": "Our DFT code, r²SCAN+rVV10 single point with band energies (34 atoms, 12 k-points, bands at 59 k-points): 75 s on 16 vCPUs (Intel Xeon)"}, {"method": "r²SCAN-L", "program": "VASP 6.6.1", "values": {"volume": 25.24, "a": 14.433, "b": 12.609, "c": 9.577, "β": 99.98}, "minus_measured": {"volume": 1.02, "a": 0.176, "b": 0.194, "c": 0.126, "β": -0.14}, "volume_above_measured_percent": 4.2}, {"method": "SCAN", "program": "VASP 6.6.1", "values": {"volume": 25.06, "a": 14.381, "b": 12.591, "c": 9.554, "β": 99.9}, "minus_measured": {"volume": 0.84, "a": 0.124, "b": 0.176, "c": 0.103, "β": -0.22}, "volume_above_measured_percent": 3.5}], "hybrid functionals": [{"method": "B3LYP", "program": "our DFT code", "caution": "Some of these results are doubtful; see the notes after them.", "values": {"volume": 28.36, "a": 14.815, "b": 13.269, "c": 9.931, "β": 98.91}, "minus_measured": {"volume": 4.14, "a": 0.558, "b": 0.854, "c": 0.48, "β": -1.21}, "volume_above_measured_percent": 17.1, "vCPU_hours": 3.0, "longest_run": "Our DFT code, B3LYP relaxation (34 atoms, 9 k-points, 10 steps): 1.8 min on 32 vCPUs (AMD EPYC)"}, {"method": "HSE06", "program": "our DFT code", "values": {"volume": 26.41, "a": 14.481, "b": 12.948, "c": 9.696, "β": 98.95}, "minus_measured": {"volume": 2.19, "a": 0.224, "b": 0.533, "c": 0.245, "β": -1.17}, "volume_above_measured_percent": 9.0, "vCPU_hours": 2.9, "longest_run": "Our DFT code, HSE06 relaxation (34 atoms, 9 k-points, 9 steps): 75 s on 32 vCPUs (AMD EPYC)"}, {"method": "HSE06", "program": "VASP 6.6.1", "values": {"volume": 26.36, "a": 14.462, "b": 12.919, "c": 9.715, "β": 99.07}, "minus_measured": {"volume": 2.14, "a": 0.205, "b": 0.504, "c": 0.264, "β": -1.05}, "volume_above_measured_percent": 8.8}, {"method": "HSE06+D3", "program": "our DFT code", "values": {"volume": 23.14, "a": 14.115, "b": 12.158, "c": 9.324, "β": 100.42}, "minus_measured": {"volume": -1.08, "a": -0.142, "b": -0.257, "c": -0.127, "β": 0.3}, "volume_above_measured_percent": -4.4, "vCPU_hours": 2.3, "longest_run": "Our DFT code, HSE06+D3 relaxation (34 atoms, 9 k-points, 9 steps): 70 s on 32 vCPUs (AMD EPYC)"}, {"method": "HSEsol", "program": "our DFT code", "values": {"volume": 24.61, "a": 14.256, "b": 12.583, "c": 9.46, "β": 99.54}, "minus_measured": {"volume": 0.39, "a": -0.001, "b": 0.168, "c": 0.009, "β": -0.58}, "volume_above_measured_percent": 1.6, "vCPU_hours": 9.2, "longest_run": "Our DFT code, HSEsol relaxation (34 atoms, 9 k-points, 7 steps): 10 min on 32 vCPUs (AMD EPYC)"}, {"method": "PBE0", "program": "our DFT code", "values": {"volume": 26.34, "a": 14.469, "b": 12.934, "c": 9.691, "β": 99.01}, "minus_measured": {"volume": 2.12, "a": 0.212, "b": 0.519, "c": 0.24, "β": -1.11}, "volume_above_measured_percent": 8.8, "vCPU_hours": 2.7, "longest_run": "Our DFT code, PBE0 relaxation (34 atoms, 9 k-points, 10 steps): 1.7 min on 32 vCPUs (AMD EPYC)"}, {"method": "r²SCAN0", "program": "our DFT code", "values": {"volume": 25.45, "a": 14.374, "b": 12.708, "c": 9.612, "β": 99.74}, "minus_measured": {"volume": 1.23, "a": 0.117, "b": 0.293, "c": 0.161, "β": -0.38}, "volume_above_measured_percent": 5.1, "vCPU_hours": 2.2, "longest_run": "Our DFT code, r²SCAN0 relaxation (34 atoms, 9 k-points, 8 steps): 70 s on 32 vCPUs (AMD EPYC)"}, {"method": "r²SCANh", "program": "our DFT code", "values": {"volume": 25.49, "a": 14.411, "b": 12.697, "c": 9.612, "β": 99.73}, "minus_measured": {"volume": 1.27, "a": 0.154, "b": 0.282, "c": 0.161, "β": -0.39}, "volume_above_measured_percent": 5.3, "vCPU_hours": 2.3, "longest_run": "Our DFT code, r²SCANh relaxation (34 atoms, 9 k-points, 8 steps): 67 s on 32 vCPUs (AMD EPYC)"}]}, "without_a_value": [{"methods": ["OFR2 in VASP"], "why": "Our set-up doesn't run it."}], "notes_on_the_results": {"notes_on_several_methods": [{"methods": ["BLYP", "revPBE", "RPBE", "B3LYP"], "note": "Its relaxation moved far from the starting structure, so its bonding may differ from the real crystal's."}]}}